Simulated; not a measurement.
{"formula": "KTaO3", "space_group": "Pm-3m", "property": "permittivity and refractive index", "units": {}, "notes": ["A static permittivity can change greatly with temperature where a phonon is soft.", "An index that is measured with visible or near-infrared light lies above its long-wavelength limit, and the more so the nearer the light is to the gap.", "The starting structure is a measured one from the Crystallography Open Database, with 5 atoms in the primitive cell.", "A method without structure_from relaxed the crystal itself. Its time sums all of its runs on this crystal, with any search of magnetic orders. A method with structure_from starts from that ground state, whose runs its time leaves out, and so does one with relaxed_again_from, which then relaxes the crystal by its own method. Runs on elements and free atoms, which many crystals share, are mostly left out too. Machines differ, so like runs' times can differ severalfold. K-points are counted before symmetry."], "measured": [{"quantity": "static permittivity", "value": 4000, "conditions": "roughly, at a low temperature", "source": "quoted by Akbarzadeh et al., arXiv:cond-mat/0503381, 2005"}, {"quantity": "refractive index", "value": 2.152, "conditions": "for light of 1,539 nm, on a single crystal", "source": "quoted by Wang et al., Light: Science & Applications, 2025"}], "calculated": {"the local density approximation": [{"method": "LDA", "program": "our DFT code", "structure_from": "LDA", "calculation": "the dielectric response", "qualified_as": {"refractive index": "of the electrons alone, at long wavelengths; not at the measured wavelength"}, "values": {"static permittivity": 195, "refractive index": 2.33}, "minus_measured": {"static permittivity": -3805}, "vCPU_hours": 0.031, "longest_run": "Our DFT code, LDA DFPT Γ-point phonons, permittivity and Born charges with their ground state (5 atoms, 256 k-points, 256-point k-mesh for the field's response in a reduced basis): 28 s on 4 vCPUs (Intel Xeon)"}], "GGAs": [{"method": "BLYP, of the electrons alone, at long wavelengths", "program": "our DFT code", "structure_from": "BLYP", "calculation": "the dielectric response", "qualified_as": {"refractive index": "not at the measured wavelength"}, "caution": "Some of these results are doubtful; see the notes after them.", "values": {"refractive index": 2.32}, "vCPU_hours": 0.14, "longest_run": "Our DFT code, BLYP DFPT Γ-point phonons, permittivity and Born charges with their ground state (5 atoms, 256 k-points, 256-point k-mesh for the field's response in a reduced basis): 2.1 min on 4 vCPUs (Intel Xeon)", "notes_on_the_results": {"notes": ["A vibration at Γ is imaginary, at 112i cm⁻¹, so in BLYP the crystal would distort, unless zero-point motion or heat holds it."]}}, {"method": "PBE, of the electrons alone, at long wavelengths", "program": "our DFT code", "structure_from": "PBE", "calculation": "the dielectric response", "qualified_as": {"refractive index": "not at the measured wavelength"}, "caution": "Some of these results are doubtful; see the notes after them.", "values": {"refractive index": 2.33}, "vCPU_hours": 0.12, "longest_run": "Our DFT code, PBE DFPT Γ-point phonons, permittivity and Born charges with their ground state (5 atoms, 256 k-points, 256-point k-mesh for the field's response in a reduced basis): 1.8 min on 4 vCPUs (Intel Xeon)", "notes_on_the_results": {"notes": ["A vibration at Γ is imaginary, at 81i cm⁻¹, so in PBE the crystal would distort, unless zero-point motion or heat holds it."]}}, {"method": "PBEsol, of the electrons alone, at long wavelengths", "program": "our DFT code", "structure_from": "PBEsol", "calculation": "the dielectric response", "qualified_as": {"refractive index": "not at the measured wavelength"}, "values": {"refractive index": 2.34}, "vCPU_hours": 0.093, "longest_run": "Our DFT code, PBEsol DFPT Γ-point phonons, permittivity and Born charges with their ground state (5 atoms, 256 k-points, 256-point k-mesh for the field's response in a reduced basis): 84 s on 4 vCPUs (Intel Xeon)"}, {"method": "PBEsol, on the structure from r²SCAN, of the electrons alone, at long wavelengths", "program": "our DFT code", "structure_from": "r²SCAN", "calculation": "the electrons' response", "qualified_as": {"refractive index": "not at the measured wavelength"}, "values": {"refractive index": 2.34}, "vCPU_hours": 0.017, "longest_run": "Our DFT code, PBEsol DFPT permittivity and Born charges with their ground state (5 atoms, 128 k-points, 128-point k-mesh for the field's response in a reduced basis): 14 s on 4 vCPUs (Intel Xeon)"}, {"method": "revPBE, of the electrons alone, at long wavelengths", "program": "our DFT code", "structure_from": "revPBE", "calculation": "the dielectric response", "qualified_as": {"refractive index": "not at the measured wavelength"}, "caution": "Some of these results are doubtful; see the notes after them.", "values": {"refractive index": 2.33}, "vCPU_hours": 0.14, "longest_run": "Our DFT code, revPBE DFPT Γ-point phonons, permittivity and Born charges with their ground state (5 atoms, 256 k-points, 256-point k-mesh for the field's response in a reduced basis): 2.1 min on 4 vCPUs (Intel Xeon)", "notes_on_the_results": {"notes": ["A vibration at Γ is imaginary, at 128i cm⁻¹, so in revPBE the crystal would distort, unless zero-point motion or heat holds it."]}}, {"method": "RPBE, of the electrons alone, at long wavelengths", "program": "our DFT code", "structure_from": "RPBE", "calculation": "the dielectric response", "qualified_as": {"refractive index": "not at the measured wavelength"}, "caution": "Some of these results are doubtful; see the notes after them.", "values": {"refractive index": 2.33}, "vCPU_hours": 0.041, "longest_run": "Our DFT code, RPBE DFPT Γ-point phonons, permittivity and Born charges with their ground state (5 atoms, 256 k-points, 256-point k-mesh for the field's response in a reduced basis): 37 s on 4 vCPUs (AMD EPYC)", "notes_on_the_results": {"notes": ["A vibration at Γ is imaginary, at 142i cm⁻¹, so in RPBE the crystal would distort, unless zero-point motion or heat holds it."]}}], "GGAs with dispersion forces": [{"method": "PBE+D3, of the electrons alone, at long wavelengths", "program": "our DFT code", "structure_from": "PBE+D3", "calculation": "the dielectric response", "qualified_as": {"refractive index": "not at the measured wavelength"}, "values": {"refractive index": 2.32}, "vCPU_hours": 0.11, "longest_run": "Our DFT code, PBE+D3 DFPT Γ-point phonons, permittivity and Born charges with their ground state (5 atoms, 256 k-points, 256-point k-mesh for the field's response in a reduced basis): 98 s on 4 vCPUs (Intel Xeon)"}, {"method": "revPBE+D3, of the electrons alone, at long wavelengths", "program": "our DFT code", "structure_from": "revPBE+D3", "calculation": "the dielectric response", "qualified_as": {"refractive index": "not at the measured wavelength"}, "values": {"refractive index": 2.31}, "vCPU_hours": 0.029, "longest_run": "Our DFT code, revPBE+D3 DFPT Γ-point phonons, permittivity and Born charges with their ground state (5 atoms, 256 k-points, 256-point k-mesh for the field's response in a reduced basis): 26 s on 4 vCPUs (AMD EPYC)"}], "meta-GGAs": [{"method": "r²SCAN", "program": "VASP 6.6.1", "structure_from": "r²SCAN", "calculation": "the dielectric response", "qualified_as": {"refractive index": "of the electrons alone, at long wavelengths; not at the measured wavelength"}, "notes": ["VASP calculated the response to a field from finite fields, and the vibrations at Γ from displacements in r²SCAN, for the crystal as our DFT code relaxed it."], "values": {"static permittivity": 404, "refractive index": 2.21}, "minus_measured": {"static permittivity": -3596}}, {"method": "r²SCAN with independent particles and r²SCAN's gap, at 589 nm", "program": "our DFT code", "structure_from": "r²SCAN", "calculation": "an absorption spectrum", "qualified_as": {"refractive index": "not at the measured wavelength"}, "values": {"refractive index": 2.33}, "vCPU_hours": 0.01, "longest_run": "Our DFT code, r²SCAN single point with independent-particle optics (5 atoms, 256 k-points, 20 empty bands): 6 s on 4 vCPUs (AMD EPYC)", "time_is_shared_with": ["r²SCAN with independent particles and r²SCAN's gap, at long wavelengths"]}, {"method": "r²SCAN with independent particles and r²SCAN's gap, at long wavelengths", "program": "our DFT code", "structure_from": "r²SCAN", "calculation": "an absorption spectrum", "qualified_as": {"refractive index": "not at the measured wavelength"}, "values": {"refractive index": 2.21}, "vCPU_hours": 0.01, "longest_run": "Our DFT code, r²SCAN single point with independent-particle optics (5 atoms, 256 k-points, 20 empty bands): 6 s on 4 vCPUs (AMD EPYC)", "time_is_shared_with": ["r²SCAN with independent particles and r²SCAN's gap, at 589 nm"]}, {"method": "r²SCAN with spin–orbit coupling, by independent particles and with the shift to HSE06's gap, at 589 nm", "program": "our DFT code", "structure_from": "r²SCAN", "calculation": "an absorption spectrum with spin–orbit coupling", "qualified_as": {"refractive index": "not at the measured wavelength"}, "values": {"refractive index": 2.18}, "vCPU_hours": 1.4, "longest_run": "Our DFT code, r²SCAN+SOC single point with independent-particle optics (5 atoms, 256 k-points, 55,296-point k-mesh for the optics, 40 empty bands): 4.8 min on 16 vCPUs (Intel Xeon)", "time_is_shared_with": ["r²SCAN with spin–orbit coupling, by independent particles and with the shift to HSE06's gap, at long wavelengths"]}, {"method": "r²SCAN with spin–orbit coupling, by independent particles and with the shift to HSE06's gap, at long wavelengths", "program": "our DFT code", "structure_from": "r²SCAN", "calculation": "an absorption spectrum with spin–orbit coupling", "qualified_as": {"refractive index": "not at the measured wavelength"}, "values": {"refractive index": 2.11}, "vCPU_hours": 1.4, "longest_run": "Our DFT code, r²SCAN+SOC single point with independent-particle optics (5 atoms, 256 k-points, 55,296-point k-mesh for the optics, 40 empty bands): 4.8 min on 16 vCPUs (Intel Xeon)", "time_is_shared_with": ["r²SCAN with spin–orbit coupling, by independent particles and with the shift to HSE06's gap, at 589 nm"]}, {"method": "r²SCAN+D3, of the electrons alone, at long wavelengths", "program": "our DFT code", "structure_from": "r²SCAN+D3", "calculation": "the dielectric response", "qualified_as": {"refractive index": "not at the measured wavelength"}, "values": {"refractive index": 2.21}, "vCPU_hours": 0.23, "longest_run": "Our DFT code, r²SCAN+D3 DFPT Γ-point phonons, permittivity and Born charges with their ground state (5 atoms, 128 k-points, 128-point k-mesh for the field's response in a reduced basis): 2.0 min on 4 vCPUs (Intel Xeon)"}, {"method": "r²SCAN, of the electrons alone, at long wavelengths", "program": "our DFT code", "structure_from": "r²SCAN", "calculation": "the dielectric response", "qualified_as": {"refractive index": "not at the measured wavelength"}, "values": {"refractive index": 2.22}, "vCPU_hours": 0.53, "longest_run": "Our DFT code, r²SCAN DFPT Γ-point phonons, permittivity and Born charges with their ground state (5 atoms, 128 k-points, 128-point k-mesh for the field's response in a reduced basis, 896-point k-mesh for the sum of the electric susceptibility): 2.0 min on 4 vCPUs (Intel Xeon)"}, {"method": "r²SCAN, of the electrons alone, at long wavelengths", "program": "our DFT code", "structure_from": "r²SCAN+rVV10", "calculation": "the dielectric response", "qualified_as": {"refractive index": "not at the measured wavelength"}, "values": {"refractive index": 2.21}, "vCPU_hours": 0.083, "longest_run": "Our DFT code, r²SCAN+rVV10 finite-difference Γ-point phonons with their ground state (5 atoms, 128 k-points): 55 s on 4 vCPUs (Intel Xeon)"}, {"method": "r²SCAN, of the electrons alone, at long wavelengths", "program": "our DFT code", "structure_from": "r²SCAN+D4", "calculation": "the dielectric response", "qualified_as": {"refractive index": "not at the measured wavelength"}, "values": {"refractive index": 2.21}, "vCPU_hours": 0.037, "longest_run": "Our DFT code, r²SCAN DFPT permittivity and Born charges with their ground state (5 atoms, 128 k-points, 128-point k-mesh for the field's response in a reduced basis): 18 s on 4 vCPUs (AMD EPYC)"}, {"method": "r²SCAN, on the structure from r²SCAN, of the electrons alone, at long wavelengths", "program": "our DFT code", "structure_from": "r²SCAN", "calculation": "the electrons' response", "qualified_as": {"refractive index": "not at the measured wavelength"}, "values": {"refractive index": 2.22}, "vCPU_hours": 0.081, "longest_run": "Our DFT code, r²SCAN DFPT permittivity and Born charges with their ground state (5 atoms, 128 k-points, 128-point k-mesh for the field's response in a reduced basis): 72 s on 4 vCPUs (Intel Xeon)"}], "hybrid functionals": [{"method": "B3LYP, of the electrons alone, at long wavelengths", "program": "our DFT code", "structure_from": "B3LYP", "calculation": "the dielectric response", "qualified_as": {"refractive index": "not at the measured wavelength"}, "caution": "Some of these results are doubtful; see the notes after them.", "values": {"refractive index": 2.14}, "vCPU_hours": 0.4, "longest_run": "Our DFT code, B3LYP DFPT Γ-point phonons with their ground state (5 atoms, 128 k-points): 55 s on 16 vCPUs (Intel Xeon)", "notes_on_the_results": {"notes": ["A vibration at Γ is imaginary, at 102i cm⁻¹, so in B3LYP the crystal would distort, unless zero-point motion or heat holds it."]}}, {"method": "HSE06+D3, of the electrons alone, at long wavelengths", "program": "our DFT code", "structure_from": "HSE06+D3", "calculation": "the dielectric response", "qualified_as": {"refractive index": "not at the measured wavelength"}, "values": {"refractive index": 2.12}, "vCPU_hours": 0.82, "longest_run": "Our DFT code, HSE06+D3 DFPT Γ-point phonons with their ground state (5 atoms, 128 k-points): 99 s on 16 vCPUs (AMD EPYC)"}, {"method": "HSE06, of the electrons alone, at long wavelengths", "program": "our DFT code", "structure_from": "HSE06", "calculation": "the dielectric response", "qualified_as": {"refractive index": "not at the measured wavelength"}, "caution": "Some of these results are doubtful; see the notes after them.", "values": {"refractive index": 2.13}, "vCPU_hours": 0.94, "longest_run": "Our DFT code, HSE06 DFPT permittivity and Born charges with their ground state (5 atoms, 54 k-points, 96-point k-mesh for the field's response in a reduced basis, 3×3×3 k-mesh for the exact exchange in that response): 2.4 min on 16 vCPUs (Intel Xeon)", "notes_on_the_results": {"notes": ["A vibration at Γ is imaginary, at 66i cm⁻¹, so in HSE06 the crystal would distort, unless zero-point motion or heat holds it."]}}, {"method": "HSE06, on the structure from r²SCAN, of the electrons alone, at long wavelengths", "program": "our DFT code", "structure_from": "r²SCAN", "calculation": "the electrons' response", "qualified_as": {"refractive index": "not at the measured wavelength"}, "values": {"refractive index": 2.13}, "vCPU_hours": 0.34, "longest_run": "Our DFT code, HSE06 DFPT permittivity and Born charges with their ground state (5 atoms, 54 k-points, 96-point k-mesh for the field's response in a reduced basis, 3×3×3 k-mesh for the exact exchange in that response): 72 s on 16 vCPUs (AMD EPYC)"}, {"method": "HSEsol, of the electrons alone, at long wavelengths", "program": "our DFT code", "structure_from": "HSEsol", "calculation": "the dielectric response", "qualified_as": {"refractive index": "not at the measured wavelength"}, "values": {"refractive index": 2.14}, "vCPU_hours": 0.83, "longest_run": "Our DFT code, HSEsol DFPT permittivity and Born charges with their ground state (5 atoms, 54 k-points, 96-point k-mesh for the field's response in a reduced basis, 3×3×3 k-mesh for the exact exchange in that response): 2.2 min on 16 vCPUs (Intel Xeon)"}, {"method": "PBE0, of the electrons alone, at long wavelengths", "program": "our DFT code", "structure_from": "PBE0", "calculation": "the dielectric response", "qualified_as": {"refractive index": "not at the measured wavelength"}, "caution": "Some of these results are doubtful; see the notes after them.", "values": {"refractive index": 2.12}, "vCPU_hours": 1.1, "longest_run": "Our DFT code, PBE0 DFPT Γ-point phonons with their ground state (5 atoms, 128 k-points): 3.1 min on 16 vCPUs (Intel Xeon)", "notes_on_the_results": {"notes": ["A vibration at Γ is imaginary, at 66i cm⁻¹, so in PBE0 the crystal would distort, unless zero-point motion or heat holds it."]}}, {"method": "r²SCAN with independent particles and HSE06's gap, at 589 nm", "program": "our DFT code", "structure_from": "r²SCAN", "calculation": "an absorption spectrum", "qualified_as": {"refractive index": "not at the measured wavelength"}, "values": {"refractive index": 2.18}, "vCPU_hours": 0.043, "longest_run": "Our DFT code, r²SCAN single point with independent-particle optics (5 atoms, 256 k-points, 20 empty bands): 8 s on 4 vCPUs (AMD EPYC)", "time_is_shared_with": ["r²SCAN with independent particles and HSE06's gap, at long wavelengths"]}, {"method": "r²SCAN with independent particles and HSE06's gap, at long wavelengths", "program": "our DFT code", "structure_from": "r²SCAN", "calculation": "an absorption spectrum", "qualified_as": {"refractive index": "not at the measured wavelength"}, "values": {"refractive index": 2.11}, "vCPU_hours": 0.043, "longest_run": "Our DFT code, r²SCAN single point with independent-particle optics (5 atoms, 256 k-points, 20 empty bands): 8 s on 4 vCPUs (AMD EPYC)", "time_is_shared_with": ["r²SCAN with independent particles and HSE06's gap, at 589 nm"]}, {"method": "r²SCAN0, of the electrons alone, at long wavelengths", "program": "our DFT code", "structure_from": "r²SCAN0", "calculation": "the dielectric response", "qualified_as": {"refractive index": "not at the measured wavelength"}, "values": {"refractive index": 2.07}, "vCPU_hours": 0.64, "longest_run": "Our DFT code, r²SCAN0 DFPT Γ-point phonons with their ground state (5 atoms, 128 k-points): 75 s on 16 vCPUs (Intel Xeon)"}, {"method": "r²SCANh, of the electrons alone, at long wavelengths", "program": "our DFT code", "structure_from": "r²SCANh", "calculation": "the dielectric response", "qualified_as": {"refractive index": "not at the measured wavelength"}, "values": {"refractive index": 2.15}, "vCPU_hours": 0.5, "longest_run": "Our DFT code, r²SCANh DFPT Γ-point phonons with their ground state (5 atoms, 128 k-points): 61 s on 16 vCPUs (AMD EPYC)"}], "GW and the Bethe–Salpeter equation": [{"method": "r²SCAN with independent particles and G₀W₀'s gap, at 589 nm", "program": "our DFT code", "structure_from": "r²SCAN", "calculation": "an absorption spectrum", "qualified_as": {"refractive index": "not at the measured wavelength"}, "notes": ["A shift to G₀W₀'s gap, with no excitons to draw the absorption back down, tends to make the index and its dispersion too low, most where the gap is wide."], "values": {"refractive index": 2.13}, "vCPU_hours": 0.37, "longest_run": "Our DFT code, G₀W₀@r²SCAN quasiparticle energies with their ground state (5 atoms, 2×2×2 k-mesh, 1,181 bands, 400 eV screening cutoff): 3.4 min on 4 vCPUs (AMD EPYC)", "time_is_shared_with": ["r²SCAN with independent particles and G₀W₀'s gap, at long wavelengths"]}, {"method": "r²SCAN with independent particles and G₀W₀'s gap, at long wavelengths", "program": "our DFT code", "structure_from": "r²SCAN", "calculation": "an absorption spectrum", "qualified_as": {"refractive index": "not at the measured wavelength"}, "notes": ["A shift to G₀W₀'s gap, with no excitons to draw the absorption back down, tends to make the index and its dispersion too low, most where the gap is wide."], "values": {"refractive index": 2.08}, "vCPU_hours": 0.37, "longest_run": "Our DFT code, G₀W₀@r²SCAN quasiparticle energies with their ground state (5 atoms, 2×2×2 k-mesh, 1,181 bands, 400 eV screening cutoff): 3.4 min on 4 vCPUs (AMD EPYC)", "time_is_shared_with": ["r²SCAN with independent particles and G₀W₀'s gap, at 589 nm"]}]}}